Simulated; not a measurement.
{"formula": "NiS2", "space_group": "Pa-3", "property": "magnetic order and moments", "units": {"spin moment of Ni": "μB"}, "notes": ["A real order can be non-collinear, or repeat over a longer distance than any of the few arrangements that are calculated.", "An ordered moment that is measured by neutrons includes the orbital part, and in an antiferromagnet is lowered by zero-point fluctuations of the spins, while a calculated one is the spin within a sphere.", "An atom's calculated moment is the spin within a sphere whose radius is about 0.4 of its shortest bond. That isn't what is measured: in an ionic crystal it leaves out part of the ion's spin, a tenth in one test. So no difference from a measured moment is worked out.", "A calculated order is given here only by its sort, so an antiferromagnetic one may have another pattern than the measured one.", "The measured volume is a single paper's, mostly at room temperature, and other papers' can differ from it by 1 or 2%.", "A ground state's magnetic order is among collinear orders.", "A ground state's spin moment of Ni is of the spin within an atomic sphere.", "A hybrid's magnetic order is among a few collinear orders from r²SCAN's search.", "The starting structure is a measured one from the Crystallography Open Database, with 12 atoms in the primitive cell.", "The ground states with a U are in PBE+U (U = 6.2 eV on Ni).", "Each ground state has the lowest of a few collinear magnetic orders, which needn't be the real crystal's.", "A method without structure_from relaxed the crystal itself. Its time sums all of its runs on this crystal, with any search of magnetic orders. A method with structure_from starts from that ground state, whose runs its time leaves out, and so does one with relaxed_again_from, which then relaxes the crystal by its own method. Runs on elements and free atoms, which many crystals share, are mostly left out too. Machines differ, so like runs' times can differ severalfold. K-points are counted before symmetry."], "notes_on_several_methods": [{"methods": ["BLYP", "PBE in our DFT code", "PBEsol in our DFT code", "revPBE", "RPBE", "BEEF-vdW", "optB86b-vdW", "optB88-vdW", "PBE+D3", "rev-vdW-DF2", "revPBE+D3", "rVV10", "vdW-DF-cx", "vdW-DF2", "vdW-DF3-opt2", "OFR2", "revTPSS"], "note": "The ground state's runs didn't search the filling of the open d or f shell, so a state of lower energy, perhaps with a gap, may have been missed."}], "measured": [{"quantity": "magnetic order", "value": "antiferromagnetic", "conditions": "noncollinear, with weak ferromagnetism below 30 K", "source": "quoted by Yasui et al., arXiv:2407.19636, 2024"}, {"quantity": "ordered moment of Ni", "value": 1.2, "conditions": "at 1.5 K, by neutron diffraction, on a powder", "source": "Iraola et al., arXiv:2504.02063, 2025"}], "calculated": {"the local density approximation": [{"method": "LDA", "program": "our DFT code", "values": {"magnetic order": "none", "spin moment of Ni": 0.0}, "volume_above_measured_percent": -11.0, "vCPU_hours": 1.2, "longest_run": "Our DFT code, LDA single point (24 atoms, 128 k-points, spin-polarised, light settings): 1.8 min on 16 vCPUs (Intel Xeon)"}], "GGAs": [{"method": "AM05", "program": "VASP 6.6.1", "values": {"magnetic order": "none", "spin moment of Ni": 0.0}, "volume_above_measured_percent": -8.5}, {"method": "BLYP", "program": "our DFT code", "values": {"magnetic order": "antiferromagnetic", "spin moment of Ni": 0.85}, "volume_above_measured_percent": 6.7, "vCPU_hours": 3.2, "longest_run": "Our DFT code, BLYP single point (12 atoms, 432 k-points, spin-polarised): 4.3 min on 4 vCPUs (Intel Xeon)"}, {"method": "PBE", "program": "our DFT code", "values": {"magnetic order": "antiferromagnetic", "spin moment of Ni": 0.66}, "volume_above_measured_percent": -2.5, "vCPU_hours": 1.3, "longest_run": "Our DFT code, PBE single point (24 atoms, 128 k-points, spin-polarised, light settings): 84 s on 16 vCPUs (Intel Xeon)"}, {"method": "PBEsol", "program": "our DFT code", "qualified_as": {"magnetic order": "undecided"}, "values": {"magnetic order": "antiferromagnetic", "spin moment of Ni": 0.13}, "volume_above_measured_percent": -8.6, "vCPU_hours": 2.2, "longest_run": "Our DFT code, PBEsol single point (12 atoms, 250 k-points, spin-polarised, light settings): 2.9 min on 4 vCPUs (Intel Xeon)"}, {"method": "PBEsol", "program": "VASP 6.6.1", "values": {"magnetic order": "none", "spin moment of Ni": 0.0}, "volume_above_measured_percent": -8.3}, {"method": "revPBE", "program": "our DFT code", "values": {"magnetic order": "antiferromagnetic", "spin moment of Ni": 0.8}, "volume_above_measured_percent": 0.4, "vCPU_hours": 2.8, "longest_run": "Our DFT code, revPBE relaxation (12 atoms, 250 k-points, spin-polarised, 7 steps): 3.4 min on 16 vCPUs (Intel Xeon)"}, {"method": "RPBE", "program": "our DFT code", "values": {"magnetic order": "antiferromagnetic", "spin moment of Ni": 0.85}, "volume_above_measured_percent": 1.6, "vCPU_hours": 2.9, "longest_run": "Our DFT code, RPBE relaxation (12 atoms, 250 k-points, spin-polarised, 7 steps): 2.8 min on 16 vCPUs (Intel Xeon)"}], "GGAs with dispersion forces": [{"method": "BEEF-vdW", "program": "VASP 6.6.1", "values": {"magnetic order": "antiferromagnetic", "spin moment of Ni": 0.9}, "volume_above_measured_percent": 1.5}, {"method": "optB86b-vdW", "program": "VASP 6.6.1", "values": {"magnetic order": "antiferromagnetic", "spin moment of Ni": 0.53}, "volume_above_measured_percent": -4.3}, {"method": "optB88-vdW", "program": "VASP 6.6.1", "values": {"magnetic order": "antiferromagnetic", "spin moment of Ni": 0.64}, "volume_above_measured_percent": -1.5}, {"method": "PBE+D3", "program": "our DFT code", "caution": "Some of these results are doubtful; see the notes after them.", "values": {"magnetic order": "antiferromagnetic", "spin moment of Ni": 0.54}, "volume_above_measured_percent": -6.6, "vCPU_hours": 1.2, "longest_run": "Our DFT code, PBE+D3 single point (24 atoms, 128 k-points, spin-polarised, light settings): 52 s on 16 vCPUs (AMD EPYC)", "notes_on_the_results": {"notes": ["D3's coefficients change steeply with this crystal's size, which may have given it a false cell, energy, modulus or magnetic order."]}}, {"method": "rev-vdW-DF2", "program": "VASP 6.6.1", "values": {"magnetic order": "antiferromagnetic", "spin moment of Ni": 0.51}, "volume_above_measured_percent": -4.2}, {"method": "revPBE+D3", "program": "our DFT code", "caution": "Some of these results are doubtful; see the notes after them.", "values": {"magnetic order": "antiferromagnetic", "spin moment of Ni": 0.56}, "volume_above_measured_percent": -8.1, "vCPU_hours": 2.3, "longest_run": "Our DFT code, revPBE+D3 single point (24 atoms, 128 k-points, spin-polarised, light settings): 2.5 min on 16 vCPUs (Intel Xeon)", "notes_on_the_results": {"notes": ["D3's coefficients change steeply with this crystal's size, which may have given it a false cell, energy, modulus or magnetic order."]}}, {"method": "rVV10", "program": "VASP 6.6.1", "values": {"magnetic order": "antiferromagnetic", "spin moment of Ni": 0.76}, "volume_above_measured_percent": 1.3}, {"method": "vdW-DF-cx", "program": "VASP 6.6.1", "qualified_as": {"magnetic order": "undecided"}, "values": {"magnetic order": "antiferromagnetic", "spin moment of Ni": 0.41}, "volume_above_measured_percent": -6.6}, {"method": "vdW-DF2", "program": "VASP 6.6.1", "values": {"magnetic order": "antiferromagnetic", "spin moment of Ni": 1.04}, "volume_above_measured_percent": 12.0}, {"method": "vdW-DF3-opt2", "program": "VASP 6.6.1", "values": {"magnetic order": "antiferromagnetic", "spin moment of Ni": 0.47}, "volume_above_measured_percent": -4.9}], "meta-GGAs": [{"method": "LAK", "program": "VASP 6.6.1", "values": {"magnetic order": "antiferromagnetic", "spin moment of Ni": 1.48}, "volume_above_measured_percent": 8.4}, {"method": "MS2", "program": "VASP 6.6.1", "values": {"magnetic order": "antiferromagnetic", "spin moment of Ni": 1.36}, "volume_above_measured_percent": 0.3}, {"method": "OFR2", "program": "VASP 6.6.1", "values": {"magnetic order": "antiferromagnetic", "spin moment of Ni": 0.99}, "volume_above_measured_percent": -4.0}, {"method": "revTPSS", "program": "VASP 6.6.1", "values": {"magnetic order": "antiferromagnetic", "spin moment of Ni": 0.96}, "volume_above_measured_percent": -3.8}, {"method": "r²SCAN", "program": "our DFT code", "values": {"magnetic order": "antiferromagnetic", "spin moment of Ni": 1.31}, "volume_above_measured_percent": 0.5, "vCPU_hours": 4.1, "longest_run": "Our DFT code, r²SCAN single point with band energies (24 atoms, 6×6×6 k-mesh, bands at 70 k-points, spin-polarised): 2.5 min on 16 vCPUs (Intel Xeon)"}, {"method": "r²SCAN", "program": "VASP 6.6.1", "values": {"magnetic order": "antiferromagnetic", "spin moment of Ni": 1.31}, "volume_above_measured_percent": 0.5}, {"method": "r²SCAN", "program": "ABINIT 10.8.3", "values": {"magnetic order": "antiferromagnetic", "spin moment of Ni": 1.31}, "volume_above_measured_percent": 0.8}, {"method": "r²SCAN+D3", "program": "our DFT code", "values": {"magnetic order": "antiferromagnetic", "spin moment of Ni": 1.27}, "volume_above_measured_percent": -1.7, "vCPU_hours": 6.3, "longest_run": "Our DFT code, r²SCAN+D3 single point with band energies (24 atoms, 216 k-points, bands at 43 k-points, spin-polarised): 4.4 min on 16 vCPUs (Intel Xeon)"}, {"method": "r²SCAN+D4", "program": "our DFT code", "values": {"magnetic order": "antiferromagnetic", "spin moment of Ni": 1.29}, "volume_above_measured_percent": -1.0, "vCPU_hours": 4.5, "longest_run": "Our DFT code, r²SCAN+D4 single point with band energies (24 atoms, 6×6×6 k-mesh, bands at 51 k-points, spin-polarised): 2.2 min on 16 vCPUs (Intel Xeon)"}, {"method": "r²SCAN+rVV10", "program": "our DFT code", "values": {"magnetic order": "antiferromagnetic", "spin moment of Ni": 1.29}, "volume_above_measured_percent": -0.9, "vCPU_hours": 4.8, "longest_run": "Our DFT code, r²SCAN+rVV10 relaxation (12 atoms, 250 k-points, spin-polarised, 6 steps): 4.1 min on 16 vCPUs (Intel Xeon)"}, {"method": "r²SCAN-L", "program": "VASP 6.6.1", "values": {"magnetic order": "antiferromagnetic", "spin moment of Ni": 1.18}, "volume_above_measured_percent": 0.5}], "functionals with a Hubbard U": [{"method": "PBE+U", "program": "our DFT code", "values": {"magnetic order": "antiferromagnetic", "spin moment of Ni": 1.51}, "volume_above_measured_percent": 7.8, "vCPU_hours": 1.6, "longest_run": "Our DFT code, PBE+U single point (24 atoms, 64 k-points, spin-polarised, light settings): 82 s on 4 vCPUs (Intel Xeon)"}, {"method": "PBEsol with its own U and V", "program": "our DFT code", "structure_from": "r²SCAN", "calculation": "linear response for U and V", "magnetic_order_of_its_ground_state": "antiferromagnetic", "values": {"spin moment of Ni": 1.48}, "vCPU_hours": 3.9, "longest_run": "Our DFT code, PBEsol+U+V self-consistent Hubbard parameters by DFPT with ground states and bands (24 atoms, 2×2×2 k-mesh, 1×1×1 q-mesh, spin-polarised): 7.3 min on 32 vCPUs (AMD EPYC)"}, {"method": "r²SCAN with its own U and V", "program": "our DFT code", "structure_from": "r²SCAN", "calculation": "linear response for U and V in r²SCAN", "magnetic_order_of_its_ground_state": "antiferromagnetic", "values": {"spin moment of Ni": 1.62}, "vCPU_hours": 4.2, "longest_run": "Our DFT code, r²SCAN+U+V self-consistent Hubbard parameters by finite-difference linear response with ground states and bands (24 atoms, 2×2×2 k-mesh, spin-polarised): 7.9 min on 32 vCPUs (AMD EPYC)"}], "hybrid functionals": [{"method": "B3LYP", "program": "our DFT code", "values": {"magnetic order": "antiferromagnetic", "spin moment of Ni": 1.48}, "volume_above_measured_percent": 9.1, "vCPU_hours": 19, "longest_run": "Our DFT code, B3LYP relaxation (24 atoms, 3×3×3 k-mesh, spin-polarised, 6 steps): 12 min on 16 vCPUs (Intel Xeon)"}, {"method": "HSE06", "program": "our DFT code", "values": {"magnetic order": "antiferromagnetic", "spin moment of Ni": 1.52}, "volume_above_measured_percent": 3.1, "vCPU_hours": 14, "longest_run": "Our DFT code, HSE06 relaxation (24 atoms, 3×3×3 k-mesh, spin-polarised, 6 steps): 12 min on 16 vCPUs (AMD EPYC)"}, {"method": "HSE06+D3", "program": "our DFT code", "caution": "Some of these results are doubtful; see the notes after them.", "values": {"magnetic order": "antiferromagnetic", "spin moment of Ni": 1.49}, "volume_above_measured_percent": -1.5, "vCPU_hours": 24, "longest_run": "Our DFT code, HSE06+D3 relaxation (24 atoms, 3×3×3 k-mesh, spin-polarised, 4 steps): 20 min on 16 vCPUs (Intel Xeon)", "notes_on_the_results": {"notes": ["D3's coefficients change steeply with this crystal's size, which may have given it a false cell, energy, modulus or magnetic order."]}}, {"method": "HSEsol", "program": "our DFT code", "values": {"magnetic order": "antiferromagnetic", "spin moment of Ni": 1.46}, "volume_above_measured_percent": -1.4, "vCPU_hours": 21, "longest_run": "Our DFT code, HSEsol relaxation (24 atoms, 3×3×3 k-mesh, spin-polarised, 4 steps): 15 min on 16 vCPUs (AMD EPYC)"}, {"method": "PBE0", "program": "our DFT code", "values": {"magnetic order": "antiferromagnetic", "spin moment of Ni": 1.52}, "volume_above_measured_percent": 3.0, "vCPU_hours": 19, "longest_run": "Our DFT code, PBE0 relaxation (24 atoms, 3×3×3 k-mesh, spin-polarised, 6 steps): 22 min on 16 vCPUs (AMD EPYC)"}, {"method": "r²SCAN0", "program": "our DFT code", "values": {"magnetic order": "antiferromagnetic", "spin moment of Ni": 1.61}, "volume_above_measured_percent": 4.2, "vCPU_hours": 21, "longest_run": "Our DFT code, r²SCAN0 relaxation (24 atoms, 3×3×3 k-mesh, spin-polarised, 5 steps): 18 min on 16 vCPUs (Intel Xeon)"}, {"method": "r²SCANh", "program": "our DFT code", "values": {"magnetic order": "antiferromagnetic", "spin moment of Ni": 1.46}, "volume_above_measured_percent": 2.2, "vCPU_hours": 13, "longest_run": "Our DFT code, r²SCANh relaxation (24 atoms, 3×3×3 k-mesh, spin-polarised, 4 steps): 8.4 min on 16 vCPUs (AMD EPYC)"}]}, "without_a_value": [{"methods": ["SCAN in VASP"], "why": "Our set-up doesn't run it."}]}